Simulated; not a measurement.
{"formula": "MgTi2O5", "space_group": "Cmcm", "property": "thermal expansion", "units": {"mean linear thermal expansion": "10⁻⁶/K"}, "notes": ["The starting structure is a calculated one from the Materials Project, with 16 atoms in the primitive cell.", "Real samples have Mg and Ti partly exchanged. This is the fully ordered structure.", "A method without structure_from relaxed the crystal itself. Its time sums all of its runs on this crystal, with any search of magnetic orders. A method with structure_from starts from that ground state, whose runs its time leaves out, and so does one with relaxed_again_from, which then relaxes the crystal by its own method. Runs on elements and free atoms, which many crystals share, are mostly left out too. Machines differ, so like runs' times can differ severalfold. K-points are counted before symmetry."], "notes_on_several_methods": [{"methods": "all", "note": "This first-order formula was chosen here over the full quasi-harmonic one because it matched measured expansions better, and this crystal may have been among those compared."}], "measured": [{"quantity": "mean linear thermal expansion", "value": 10, "conditions": "roughly, from 323 to 1,273 K, by thermomechanical analysis, on a dense polycrystal", "source": "Son et al., Journal of the Ceramic Society of Japan, 2016"}], "calculated": {"learned potentials": [{"method": "PET-MAD, quasi-harmonic to first order, on a structure that the potential relaxed and DFT didn't", "program": "the learned potential PET-MAD", "relaxed_again_from": "r²SCAN", "calculation": "quasi-harmonic phonons in a learned potential", "qualified_as": {"mean linear thermal expansion": "a mean over directions"}, "values": {"mean linear thermal expansion": 9.75}, "minus_measured": {"mean linear thermal expansion": -0.25}, "vCPU_hours": 0.28, "longest_run": "The learned potential PET-MAD, relaxation, and quasi-harmonic phonons in supercells (16-atom unit cell): 4.0 min on 4 vCPUs (Intel Xeon)", "notes_on_the_results": {"notes": ["The axes are those of its cell in Cmcm, with a = 3.73, b = 9.73 and c = 10.04 Å. The values along them are very unsure: the length of our pulls alone can part two equivalent directions by 10 × 10⁻⁶/K, as it did when hcp Zr was treated as orthorhombic. It leaves out electrons, spins, defects, melting and other changes of phase, and any anharmonicity beyond the modes' shift with strain."]}}, {"method": "PET-OMAD, quasi-harmonic to first order, on a structure that the potential relaxed and DFT didn't", "program": "the learned potential PET-OMAD", "relaxed_again_from": "r²SCAN", "calculation": "quasi-harmonic phonons in a learned potential", "qualified_as": {"mean linear thermal expansion": "a mean over directions"}, "values": {"mean linear thermal expansion": 9.07}, "minus_measured": {"mean linear thermal expansion": -0.93}, "vCPU_hours": 0.19, "longest_run": "The learned potential PET-OMAD, relaxation, and quasi-harmonic phonons in supercells (16-atom unit cell): 2.6 min on 4 vCPUs (Intel Xeon)", "notes_on_the_results": {"notes": ["The axes are those of its cell in Cmcm, with a = 3.72, b = 9.71 and c = 10.00 Å. The values along them are very unsure: the length of our pulls alone can part two equivalent directions by 10 × 10⁻⁶/K, as it did when hcp Zr was treated as orthorhombic."]}}, {"method": "PET-OMat, quasi-harmonic to first order, on a structure that the potential relaxed and DFT didn't", "program": "the learned potential PET-OMat", "relaxed_again_from": "r²SCAN", "calculation": "quasi-harmonic phonons in a learned potential", "qualified_as": {"mean linear thermal expansion": "a mean over directions"}, "values": {"mean linear thermal expansion": 10.7}, "minus_measured": {"mean linear thermal expansion": 0.7}, "vCPU_hours": 0.19, "longest_run": "The learned potential PET-OMat, relaxation, and quasi-harmonic phonons in supercells (16-atom unit cell): 2.7 min on 4 vCPUs (Intel Xeon)", "notes_on_the_results": {"notes": ["The axes are those of its cell in Cmcm, with a = 3.76, b = 9.82 and c = 10.14 Å. The values along them are very unsure: the length of our pulls alone can part two equivalent directions by 10 × 10⁻⁶/K, as it did when hcp Zr was treated as orthorhombic. It leaves out electrons, spins, defects, melting and other changes of phase, and any anharmonicity beyond the modes' shift with strain."]}}], "GGAs": [{"method": "PBEsol, quasi-harmonic to first order, on the crystal relaxed again in that", "program": "The DFT code; the learned potential PET-OMAD; the learned potential PET-MAD; the learned potential PET-OMat", "relaxed_again_from": "r²SCAN", "calculation": "quasi-harmonic phonons", "qualified_as": {"mean linear thermal expansion": "a mean over directions"}, "notes": ["Learned potentials only chose its wavevectors and screened its stability."], "values": {"mean linear thermal expansion": 9.1}, "minus_measured": {"mean linear thermal expansion": -0.9}, "vCPU_hours": 7.8, "longest_run": "PBEsol single point (64 atoms, 20 k-points): 70 s on 16 vCPUs (Intel Xeon)"}], "meta-GGAs": [{"method": "r²SCAN, quasi-harmonic to first order", "program": "The DFT code; the learned potential PET-OMAD; the learned potential PET-MAD; the learned potential PET-OMat", "structure_from": "r²SCAN", "calculation": "quasi-harmonic phonons", "qualified_as": {"mean linear thermal expansion": "a mean over directions"}, "notes": ["Learned potentials only chose its wavevectors and screened its stability."], "values": {"mean linear thermal expansion": 8.82}, "minus_measured": {"mean linear thermal expansion": -1.18}, "vCPU_hours": 7.5, "longest_run": "r²SCAN single point (32 atoms, 40 k-points): 77 s on 16 vCPUs (Intel Xeon)"}]}}